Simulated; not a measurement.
{"formula": "CeSn3", "space_group": "Pm-3m", "property": "formation and cohesive energy", "units": {"formation energy": "eV per atom", "cohesive energy": "eV per atom"}, "notes": ["A measured enthalpy of formation is usually for about 298 K, and from the elements in their standard states. It includes zero-point motion and the heat that the compound and its elements take up from 0 K, which a calculated formation energy leaves out.", "The measured volume is a single paper's, mostly at room temperature, and other papers' can differ from it by 1 or 2%.", "The starting structure is a measured one from the Crystallography Open Database, with 4 atoms in the primitive cell.", "Each ground state has the lowest of a few collinear magnetic orders, which needn't be the real crystal's.", "A method without structure_from relaxed the crystal itself. Its time sums all of its runs on this crystal, with any search of magnetic orders. A method with structure_from starts from that ground state, whose runs its time leaves out, and so does one with relaxed_again_from, which then relaxes the crystal by its own method. Runs on elements and free atoms, which many crystals share, are mostly left out too. Machines differ, so like runs' times can differ severalfold. K-points are counted before symmetry."], "notes_on_several_methods": [{"methods": ["r²SCAN", "r²SCAN+D3", "r²SCAN+D4"], "note": "Grey tin, the reference for Sn, really lies about 0.02 eV per atom below white tin, the metal (Mehl et al., arXiv:2010.07168), and r²SCAN makes that 0.13. So a metal's formation energy can be about 0.1 eV too high for each Sn atom, as our fit to measured intermetallics also finds, with a wide scatter. That changes its energy above competing phases only as far as elemental Sn is one of those competing phases."}], "measured": [{"quantity": "enthalpy of formation", "value": -0.607, "conditions": "give or take 0.021, by direct calorimetry, taken here to be of the form with space group Pm-3m", "source": "quoted by Gambino et al., Pure and Applied Chemistry, 1995"}, {"quantity": "cohesive energy", "value": 4.04, "conditions": "as an enthalpy, which we made from the first enthalpy of formation above and the elements' measured enthalpies of atomisation at 298 K", "source": "for the elements, Li, A Compendium of Geochemistry, 2000, Table I-2, mostly from the NBS tables of 1982; Cox et al., CODATA Key Values for Thermodynamics, 1989", "remark": "Vibrations, and the free atoms' spin–orbit coupling, usually put such a value below the cohesive energy that is calculated without them, most of all with light or with heavy elements."}], "calculated": {"the local density approximation": [{"method": "LDA", "program": "our DFT code", "notes": ["Its PAW files were made for PBE, and in tests two programs' LDA formation energies typically differed by 0.01 eV per atom, and by 0.02 in oxides."], "values": {"formation energy": -0.568}, "minus_measured": {"formation energy": 0.039}, "volume_above_measured_percent": -6.8, "magnetic_order": "none", "vCPU_hours": 1.1, "longest_run": "Our DFT code, LDA relaxation (4 atoms, 2,000 k-points, spin-polarised, 4 steps): 3.3 min on 4 vCPUs (Intel Xeon)"}], "GGAs": [{"method": "AM05", "program": "VASP 6.6.1", "values": {"formation energy": -0.591}, "minus_measured": {"formation energy": 0.016}, "volume_above_measured_percent": -4.7, "magnetic_order": "none"}, {"method": "BLYP", "program": "our DFT code", "values": {"formation energy": -0.357}, "minus_measured": {"formation energy": 0.25}, "volume_above_measured_percent": 10.7, "magnetic_order": "antiferromagnetic", "vCPU_hours": 1.9, "longest_run": "Our DFT code, BLYP single point (8 atoms, 1,024 k-points, spin-polarised): 94 s on 4 vCPUs (Intel Xeon)"}, {"method": "PBE", "program": "our DFT code", "values": {"formation energy": -0.54}, "minus_measured": {"formation energy": 0.067}, "volume_above_measured_percent": 0.8, "magnetic_order": "antiferromagnetic", "vCPU_hours": 0.91, "longest_run": "Our DFT code, PBE single point with band energies (8 atoms, 1,024 k-points, bands at 45 k-points, spin-polarised): 2.2 min on 4 vCPUs (Intel Xeon)"}, {"method": "PBEsol", "program": "our DFT code", "values": {"formation energy": -0.577}, "minus_measured": {"formation energy": 0.03}, "volume_above_measured_percent": -4.3, "magnetic_order": "antiferromagnetic, undecided", "vCPU_hours": 1.4, "longest_run": "Our DFT code, PBEsol relaxation (4 atoms, 2,000 k-points, spin-polarised, 4 steps): 3.6 min on 4 vCPUs (Intel Xeon)"}, {"method": "revPBE", "program": "our DFT code", "values": {"formation energy": -0.518}, "minus_measured": {"formation energy": 0.089}, "volume_above_measured_percent": 2.9, "magnetic_order": "antiferromagnetic", "vCPU_hours": 1.5, "longest_run": "Our DFT code, revPBE single point with band energies (8 atoms, 1,024 k-points, bands at 45 k-points, spin-polarised): 2.5 min on 4 vCPUs (Intel Xeon)"}, {"method": "RPBE", "program": "our DFT code", "values": {"formation energy": -0.508}, "minus_measured": {"formation energy": 0.099}, "volume_above_measured_percent": 3.7, "magnetic_order": "antiferromagnetic", "vCPU_hours": 1.5, "longest_run": "Our DFT code, RPBE single point with band energies (8 atoms, 1,024 k-points, bands at 45 k-points, spin-polarised): 2.6 min on 4 vCPUs (Intel Xeon)"}], "GGAs with dispersion forces": [{"method": "BEEF-vdW", "program": "VASP 6.6.1", "values": {"formation energy": -0.535}, "minus_measured": {"formation energy": 0.072}, "volume_above_measured_percent": 4.2, "magnetic_order": "antiferromagnetic"}, {"method": "optB86b-vdW", "program": "VASP 6.6.1", "values": {"formation energy": -0.57}, "minus_measured": {"formation energy": 0.037}, "volume_above_measured_percent": -1.3, "magnetic_order": "antiferromagnetic, undecided"}, {"method": "optB88-vdW", "program": "VASP 6.6.1", "values": {"formation energy": -0.538}, "minus_measured": {"formation energy": 0.069}, "volume_above_measured_percent": 1.8, "magnetic_order": "antiferromagnetic"}, {"method": "PBE+D3", "program": "our DFT code", "values": {"formation energy": -0.584}, "minus_measured": {"formation energy": 0.023}, "volume_above_measured_percent": -3.5, "magnetic_order": "antiferromagnetic", "vCPU_hours": 1.0, "longest_run": "Our DFT code, PBE+D3 relaxation (4 atoms, 2,000 k-points, spin-polarised, 4 steps): 4.3 min on 4 vCPUs (Intel Xeon)"}, {"method": "rev-vdW-DF2", "program": "VASP 6.6.1", "values": {"formation energy": -0.569}, "minus_measured": {"formation energy": 0.038}, "volume_above_measured_percent": -0.7, "magnetic_order": "antiferromagnetic, undecided"}, {"method": "revPBE+D3", "program": "our DFT code", "values": {"formation energy": -0.597}, "minus_measured": {"formation energy": 0.01}, "volume_above_measured_percent": -5.2, "magnetic_order": "antiferromagnetic", "vCPU_hours": 1.1, "longest_run": "Our DFT code, revPBE+D3 relaxation (4 atoms, 2,000 k-points, spin-polarised, 4 steps): 4.0 min on 4 vCPUs (Intel Xeon)"}, {"method": "rVV10", "program": "VASP 6.6.1", "values": {"formation energy": -0.518}, "minus_measured": {"formation energy": 0.089}, "volume_above_measured_percent": 4.4, "magnetic_order": "antiferromagnetic"}, {"method": "vdW-DF-cx", "program": "VASP 6.6.1", "values": {"formation energy": -0.576}, "minus_measured": {"formation energy": 0.031}, "volume_above_measured_percent": -3.5, "magnetic_order": "ferromagnetic, undecided"}, {"method": "vdW-DF2", "program": "VASP 6.6.1", "values": {"formation energy": -0.381}, "minus_measured": {"formation energy": 0.226}, "volume_above_measured_percent": 16.0, "magnetic_order": "antiferromagnetic"}, {"method": "vdW-DF3-opt2", "program": "VASP 6.6.1", "values": {"formation energy": -0.563}, "minus_measured": {"formation energy": 0.044}, "volume_above_measured_percent": -1.2, "magnetic_order": "antiferromagnetic, undecided"}], "meta-GGAs": [{"method": "MS2", "program": "VASP 6.6.1", "notes": ["In our tests on magnetic metals, MS2's runs in VASP on one structure settled in states up to 0.17 eV per atom apart."], "values": {"formation energy": -0.63}, "minus_measured": {"formation energy": -0.023}, "volume_above_measured_percent": -3.1, "magnetic_order": "antiferromagnetic"}, {"method": "r²SCAN", "program": "our DFT code", "values": {"formation energy": -0.536, "cohesive energy": 3.97}, "minus_measured": {"formation energy": 0.071, "cohesive energy": -0.07}, "volume_above_measured_percent": 1.7, "magnetic_order": "ferromagnetic, undecided", "vCPU_hours": 2.2, "longest_run": "Our DFT code, r²SCAN single point (4 atoms, 2,016 k-points, spin-polarised): 1.8 min on 4 vCPUs (AMD EPYC)"}, {"method": "r²SCAN", "program": "VASP 6.6.1", "values": {"formation energy": -0.537, "cohesive energy": 3.95}, "minus_measured": {"formation energy": 0.07, "cohesive energy": -0.09}, "volume_above_measured_percent": 0.8, "magnetic_order": "antiferromagnetic"}, {"method": "r²SCAN+D3", "program": "our DFT code", "values": {"formation energy": -0.569}, "minus_measured": {"formation energy": 0.038}, "volume_above_measured_percent": -1.4, "magnetic_order": "antiferromagnetic", "vCPU_hours": 0.75, "longest_run": "Our DFT code, r²SCAN+D3 single point (8 atoms, 250 k-points, spin-polarised, light settings): 2.6 min on 4 vCPUs (Intel Xeon)"}, {"method": "r²SCAN+D4", "program": "our DFT code", "values": {"formation energy": -0.564}, "minus_measured": {"formation energy": 0.043}, "volume_above_measured_percent": -0.6, "magnetic_order": "antiferromagnetic", "vCPU_hours": 0.81, "longest_run": "Our DFT code, r²SCAN+D4 single point (8 atoms, 250 k-points, spin-polarised, light settings): 3.0 min on 4 vCPUs (Intel Xeon)"}, {"method": "r²SCAN+rVV10", "program": "our DFT code", "values": {"formation energy": -0.578, "cohesive energy": 4.26}, "minus_measured": {"formation energy": 0.029, "cohesive energy": 0.22}, "volume_above_measured_percent": -1.1, "magnetic_order": "antiferromagnetic", "vCPU_hours": 0.94, "longest_run": "Our DFT code, r²SCAN+rVV10 relaxation (4 atoms, 500 k-points, spin-polarised, 5 steps): 2.0 min on 4 vCPUs (Intel Xeon)"}, {"method": "r²SCAN+rVV10, corrected for spin–orbit coupling", "program": "our DFT code", "structure_from": "r²SCAN+rVV10", "spin_orbit_shift_from": {"formation energy": "r²SCAN+rVV10+SOC in our DFT code"}, "values": {"formation energy": -0.578}, "minus_measured": {"formation energy": 0.029}, "vCPU_hours": 1.1, "longest_run": "Our DFT code, r²SCAN+rVV10+SOC single point with density of states (8 atoms, 5×5×5 k-mesh, 10×10×10 k-mesh for the density of states): 4.2 min on 16 vCPUs (Intel Xeon)"}], "hybrid functionals": [{"method": "B3LYP", "program": "our DFT code", "notes": ["Elemental Ce has several states of the f electrons in B3LYP, and we haven't checked that the lowest is found. So a formation energy is less sure than usual."], "values": {"formation energy": -0.388}, "minus_measured": {"formation energy": 0.219}, "volume_above_measured_percent": 9.2, "magnetic_order": "ferromagnetic, undecided", "vCPU_hours": 23, "longest_run": "Our DFT code, B3LYP relaxation (8 atoms, 128 k-points, spin-polarised, 5 steps): 21 min on 16 vCPUs (Intel Xeon)", "notes_on_the_results": {"notes": ["Its formation energy is from double hcp Ce (space group P6_3/mmc, ferromagnetic in the lowest state that our search found in B3LYP; B3LYP puts this form 18 meV per atom lower than fcc Ce) and grey Sn (space group Fd-3m)."]}}, {"method": "HSE06", "program": "our DFT code", "notes": ["Elemental Ce has several states of the f electrons in HSE06, and we haven't checked that the lowest is found. So a formation energy is less sure than usual."], "values": {"formation energy": -0.591}, "minus_measured": {"formation energy": 0.016}, "volume_above_measured_percent": 2.3, "magnetic_order": "ferromagnetic, undecided", "vCPU_hours": 17, "longest_run": "Our DFT code, HSE06 relaxation (8 atoms, 128 k-points, spin-polarised, 4 steps): 12 min on 16 vCPUs (Intel Xeon)", "notes_on_the_results": {"notes": ["Its formation energy is from distorted fcc Ce (space group I4/mmm, ferromagnetic in the lowest state that our search found in HSE06) and grey Sn (space group Fd-3m)."]}}, {"method": "HSE06+D3", "program": "our DFT code", "notes": ["Elemental Ce has several states of the f electrons in HSE06+D3, and we haven't checked that the lowest is found. So a formation energy is less sure than usual."], "values": {"formation energy": -0.744}, "minus_measured": {"formation energy": -0.137}, "volume_above_measured_percent": -4.0, "magnetic_order": "antiferromagnetic, undecided", "vCPU_hours": 9.2, "longest_run": "Our DFT code, HSE06+D3 relaxation (8 atoms, 128 k-points, spin-polarised, 5 steps): 16 min on 16 vCPUs (AMD EPYC)", "notes_on_the_results": {"notes": ["Its formation energy is from distorted fcc Ce (space group I4/mmm, ferromagnetic in the lowest state that our search found in HSE06+D3) and grey Sn (space group Fd-3m)."]}}, {"method": "HSEsol", "program": "our DFT code", "notes": ["Elemental Ce has several states of the f electrons in HSEsol, and we haven't checked that the lowest is found. So a formation energy is less sure than usual."], "values": {"formation energy": -0.64}, "minus_measured": {"formation energy": -0.033}, "volume_above_measured_percent": -1.0, "magnetic_order": "antiferromagnetic, undecided", "vCPU_hours": 15, "longest_run": "Our DFT code, HSEsol relaxation (8 atoms, 128 k-points, spin-polarised, 4 steps): 11 min on 16 vCPUs (AMD EPYC)", "notes_on_the_results": {"notes": ["Its formation energy is from fcc Ce (space group Fm-3m, ferromagnetic in the lowest state that our search found in HSEsol) and grey Sn (space group Fd-3m)."]}}, {"method": "PBE0", "program": "our DFT code", "notes": ["Elemental Ce has several states of the f electrons in PBE0, and we haven't checked that the lowest is found. So a formation energy is less sure than usual."], "values": {"formation energy": -0.577}, "minus_measured": {"formation energy": 0.03}, "volume_above_measured_percent": 2.1, "magnetic_order": "ferrimagnetic, undecided", "vCPU_hours": 24, "longest_run": "Our DFT code, PBE0 relaxation (8 atoms, 128 k-points, spin-polarised, 4 steps): 31 min on 16 vCPUs (Intel Xeon)", "notes_on_the_results": {"notes": ["Its formation energy is from double hcp Ce (space group P6_3/mmc, ferromagnetic in the lowest state that our search found in PBE0; PBE0 puts this form 16 meV per atom lower than fcc Ce) and grey Sn (space group Fd-3m)."]}}, {"method": "r²SCAN0", "program": "our DFT code", "notes": ["Elemental Ce has several states of the f electrons in r²SCAN0, and we haven't checked that the lowest is found. So a formation energy is less sure than usual."], "values": {"formation energy": -0.562}, "minus_measured": {"formation energy": 0.045}, "volume_above_measured_percent": 2.0, "magnetic_order": "ferromagnetic, undecided", "vCPU_hours": 27, "longest_run": "Our DFT code, r²SCAN0 single point (8 atoms, 128 k-points, spin-polarised): 37 min on 16 vCPUs (Intel Xeon)", "notes_on_the_results": {"notes": ["Its formation energy is from distorted fcc Ce (space group I4/mmm, ferromagnetic in the lowest state that our search found in r²SCAN0) and grey Sn (space group Fd-3m)."]}}, {"method": "r²SCANh", "program": "our DFT code", "notes": ["Elemental Ce has several states of the f electrons in r²SCANh, and we haven't checked that the lowest is found. So a formation energy is less sure than usual."], "values": {"formation energy": -0.573}, "minus_measured": {"formation energy": 0.034}, "volume_above_measured_percent": 2.2, "magnetic_order": "antiferromagnetic, undecided", "vCPU_hours": 19, "longest_run": "Our DFT code, r²SCANh relaxation (8 atoms, 128 k-points, spin-polarised, 5 steps): 28 min on 16 vCPUs (Intel Xeon)", "notes_on_the_results": {"notes": ["Its formation energy is from double hcp Ce (space group P6_3/mmc, ferrimagnetic in the lowest state that our search found in r²SCANh; r²SCANh puts this form 228 meV per atom lower than fcc Ce) and grey Sn (space group Fd-3m)."]}}, {"method": "HSE06, corrected for spin–orbit coupling", "program": "our DFT code", "structure_from": "HSE06", "spin_orbit_shift_from": {"formation energy": "r²SCAN+SOC in our DFT code"}, "notes": ["Elemental Ce has several states of the f electrons in HSE06, and we haven't checked that the lowest is found. So a formation energy is less sure than usual."], "values": {"formation energy": -0.59}, "minus_measured": {"formation energy": 0.017}, "vCPU_hours": 1.9, "longest_run": "Our DFT code, r²SCAN+SOC single point with density of states (4 atoms, 1,372 k-points): 7.0 min on 16 vCPUs (Intel Xeon)", "notes_on_the_results": {"notes": ["Its formation energy is from distorted fcc Ce (space group I4/mmm, ferromagnetic in the lowest state that our search found in HSE06) and grey Sn (space group Fd-3m)."]}}]}, "without_a_value": [{"methods": ["SCAN in VASP", "OFR2 in VASP"], "why": "It gave no result. The electrons did not reach self-consistency."}, {"methods": ["revTPSS in VASP"], "why": "Our set-up doesn't run it."}]}